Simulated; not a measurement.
{"formula": "NbCr2", "space_group": "Fd-3m", "property": "stiffness", "units": {"bulk modulus": "GPa", "isotropic shear modulus": "GPa", "isotropic Young's modulus": "GPa"}, "notes": ["Crystals usually soften as they warm, so a modulus that is measured at room temperature tends to lie below the true one at 0 K.", "The starting structure is a measured one from the Crystallography Open Database, with 6 atoms in the primitive cell.", "Each ground state has the lowest of a few collinear magnetic orders, which needn't be the real crystal's.", "A method without structure_from relaxed the crystal itself. Its time sums all of its runs on this crystal, with any search of magnetic orders. A method with structure_from starts from that ground state, whose runs its time leaves out, and so does one with relaxed_again_from, which then relaxes the crystal by its own method. Runs on elements and free atoms, which many crystals share, are mostly left out too. Machines differ, so like runs' times can differ severalfold. K-points are counted before symmetry."], "measured": [{"quantity": "bulk modulus", "value": 229.4, "source": "quoted by Díaz-Choque et al., arXiv:2605.26868, 2026"}, {"quantity": "isotropic shear modulus", "value": 79.6, "source": "quoted by Díaz-Choque et al., arXiv:2605.26868, 2026"}, {"quantity": "isotropic Young's modulus", "value": 214.1, "source": "quoted by Díaz-Choque et al., arXiv:2605.26868, 2026"}, {"quantity": "isotropic Poisson's ratio", "value": 0.34, "source": "quoted by Díaz-Choque et al., arXiv:2605.26868, 2026"}], "calculated": {"the local density approximation": [{"method": "LDA", "program": "our DFT code", "structure_from": "LDA", "calculation": "small strains", "values": {"bulk modulus": 260, "isotropic shear modulus": 59.1, "isotropic Young's modulus": 165, "isotropic Poisson's ratio": 0.394}, "minus_measured": {"bulk modulus": 31, "isotropic shear modulus": -20.5, "isotropic Young's modulus": -49, "isotropic Poisson's ratio": 0.054}, "vCPU_hours": 0.12, "longest_run": "Our DFT code, LDA relaxation in a fixed cell for the elastic constants (6 atoms, 14×14×14 k-mesh, 3 steps): 15 s on 16 vCPUs (AMD EPYC)"}], "GGAs": [{"method": "AM05", "program": "VASP 6.6.1", "structure_from": "AM05", "calculation": "small strains", "values": {"bulk modulus": 247, "isotropic shear modulus": 68.6, "isotropic Young's modulus": 188, "isotropic Poisson's ratio": 0.373}, "minus_measured": {"bulk modulus": 18, "isotropic shear modulus": -11.0, "isotropic Young's modulus": -26, "isotropic Poisson's ratio": 0.033}}, {"method": "BLYP", "program": "our DFT code", "structure_from": "BLYP", "calculation": "small strains", "values": {"bulk modulus": 209, "isotropic shear modulus": 42.6, "isotropic Young's modulus": 120, "isotropic Poisson's ratio": 0.405}, "minus_measured": {"bulk modulus": -20, "isotropic shear modulus": -37.0, "isotropic Young's modulus": -94, "isotropic Poisson's ratio": 0.065}, "vCPU_hours": 0.18, "longest_run": "Our DFT code, BLYP relaxation in a fixed cell for the elastic constants (6 atoms, 14×14×14 k-mesh, 3 steps): 26 s on 16 vCPUs (Intel Xeon)"}, {"method": "PBE", "program": "our DFT code", "structure_from": "PBE", "calculation": "small strains", "values": {"bulk modulus": 229, "isotropic shear modulus": 63.5, "isotropic Young's modulus": 174, "isotropic Poisson's ratio": 0.373}, "minus_measured": {"bulk modulus": 0, "isotropic shear modulus": -16.1, "isotropic Young's modulus": -40, "isotropic Poisson's ratio": 0.033}, "vCPU_hours": 0.15, "longest_run": "Our DFT code, PBE relaxation in a fixed cell for the elastic constants (6 atoms, 14×14×14 k-mesh, 3 steps): 22 s on 16 vCPUs (Intel Xeon)"}, {"method": "PBEsol", "program": "our DFT code", "structure_from": "PBEsol", "calculation": "small strains", "values": {"bulk modulus": 247, "isotropic shear modulus": 65.4, "isotropic Young's modulus": 180, "isotropic Poisson's ratio": 0.378}, "minus_measured": {"bulk modulus": 18, "isotropic shear modulus": -14.2, "isotropic Young's modulus": -34, "isotropic Poisson's ratio": 0.038}, "vCPU_hours": 0.1, "longest_run": "Our DFT code, PBEsol relaxation in a fixed cell for the elastic constants (6 atoms, 14×14×14 k-mesh, 3 steps): 12 s on 16 vCPUs (AMD EPYC)"}, {"method": "revPBE", "program": "our DFT code", "structure_from": "revPBE", "calculation": "small strains", "values": {"bulk modulus": 220, "isotropic shear modulus": 63.6, "isotropic Young's modulus": 174, "isotropic Poisson's ratio": 0.368}, "minus_measured": {"bulk modulus": -9, "isotropic shear modulus": -16.0, "isotropic Young's modulus": -40, "isotropic Poisson's ratio": 0.028}, "vCPU_hours": 0.1, "longest_run": "Our DFT code, revPBE relaxation in a fixed cell for the elastic constants (6 atoms, 14×14×14 k-mesh, 3 steps): 12 s on 16 vCPUs (AMD EPYC)"}, {"method": "RPBE", "program": "our DFT code", "structure_from": "RPBE", "calculation": "small strains", "values": {"bulk modulus": 217, "isotropic shear modulus": 63.6, "isotropic Young's modulus": 174, "isotropic Poisson's ratio": 0.367}, "minus_measured": {"bulk modulus": -12, "isotropic shear modulus": -16.0, "isotropic Young's modulus": -40, "isotropic Poisson's ratio": 0.027}, "vCPU_hours": 0.2, "longest_run": "Our DFT code, RPBE relaxation in a fixed cell for the elastic constants (6 atoms, 14×14×14 k-mesh, 3 steps): 32 s on 16 vCPUs (Intel Xeon)"}], "GGAs with dispersion forces": [{"method": "BEEF-vdW", "program": "VASP 6.6.1", "structure_from": "BEEF-vdW", "calculation": "small strains", "values": {"bulk modulus": 225, "isotropic shear modulus": 62.3, "isotropic Young's modulus": 171, "isotropic Poisson's ratio": 0.373}, "minus_measured": {"bulk modulus": -4, "isotropic shear modulus": -17.3, "isotropic Young's modulus": -43, "isotropic Poisson's ratio": 0.033}}, {"method": "optB86b-vdW", "program": "VASP 6.6.1", "structure_from": "optB86b-vdW", "calculation": "small strains", "values": {"bulk modulus": 238, "isotropic shear modulus": 59.7, "isotropic Young's modulus": 165, "isotropic Poisson's ratio": 0.384}, "minus_measured": {"bulk modulus": 9, "isotropic shear modulus": -19.9, "isotropic Young's modulus": -49, "isotropic Poisson's ratio": 0.044}}, {"method": "optB88-vdW", "program": "VASP 6.6.1", "structure_from": "optB88-vdW", "calculation": "small strains", "values": {"bulk modulus": 231, "isotropic shear modulus": 51.5, "isotropic Young's modulus": 144, "isotropic Poisson's ratio": 0.396}, "minus_measured": {"bulk modulus": 2, "isotropic shear modulus": -28.1, "isotropic Young's modulus": -70, "isotropic Poisson's ratio": 0.056}}, {"method": "PBE+D3", "program": "our DFT code", "structure_from": "PBE+D3", "calculation": "small strains", "values": {"bulk modulus": 243, "isotropic shear modulus": 66.2, "isotropic Young's modulus": 182, "isotropic Poisson's ratio": 0.375}, "minus_measured": {"bulk modulus": 14, "isotropic shear modulus": -13.4, "isotropic Young's modulus": -32, "isotropic Poisson's ratio": 0.035}, "vCPU_hours": 0.098, "longest_run": "Our DFT code, PBE+D3 relaxation in a fixed cell for the elastic constants (6 atoms, 14×14×14 k-mesh, 3 steps): 11 s on 16 vCPUs (AMD EPYC)"}, {"method": "rev-vdW-DF2", "program": "VASP 6.6.1", "structure_from": "rev-vdW-DF2", "calculation": "small strains", "values": {"bulk modulus": 236, "isotropic shear modulus": 58.8, "isotropic Young's modulus": 163, "isotropic Poisson's ratio": 0.385}, "minus_measured": {"bulk modulus": 7, "isotropic shear modulus": -20.8, "isotropic Young's modulus": -51, "isotropic Poisson's ratio": 0.045}}, {"method": "revPBE+D3", "program": "our DFT code", "structure_from": "revPBE+D3", "calculation": "small strains", "values": {"bulk modulus": 248, "isotropic shear modulus": 69.0, "isotropic Young's modulus": 189, "isotropic Poisson's ratio": 0.373}, "minus_measured": {"bulk modulus": 19, "isotropic shear modulus": -10.6, "isotropic Young's modulus": -25, "isotropic Poisson's ratio": 0.033}, "vCPU_hours": 0.24, "longest_run": "Our DFT code, revPBE+D3 relaxation in a fixed cell for the elastic constants (6 atoms, 14×14×14 k-mesh, 3 steps): 31 s on 16 vCPUs (Intel Xeon)"}, {"method": "rVV10", "program": "VASP 6.6.1", "structure_from": "rVV10", "calculation": "small strains", "values": {"bulk modulus": 227, "isotropic shear modulus": 67.1, "isotropic Young's modulus": 183, "isotropic Poisson's ratio": 0.366}, "minus_measured": {"bulk modulus": -2, "isotropic shear modulus": -12.5, "isotropic Young's modulus": -31, "isotropic Poisson's ratio": 0.026}}, {"method": "vdW-DF-cx", "program": "VASP 6.6.1", "structure_from": "vdW-DF-cx", "calculation": "small strains", "values": {"bulk modulus": 255, "isotropic shear modulus": 61.9, "isotropic Young's modulus": 172, "isotropic Poisson's ratio": 0.388}, "minus_measured": {"bulk modulus": 26, "isotropic shear modulus": -17.7, "isotropic Young's modulus": -42, "isotropic Poisson's ratio": 0.048}}, {"method": "vdW-DF2", "program": "VASP 6.6.1", "structure_from": "vdW-DF2", "calculation": "small strains", "values": {"bulk modulus": 205, "isotropic shear modulus": 48.8, "isotropic Young's modulus": 136, "isotropic Poisson's ratio": 0.39}, "minus_measured": {"bulk modulus": -24, "isotropic shear modulus": -30.8, "isotropic Young's modulus": -78, "isotropic Poisson's ratio": 0.05}}, {"method": "vdW-DF3-opt2", "program": "VASP 6.6.1", "structure_from": "vdW-DF3-opt2", "calculation": "small strains", "values": {"bulk modulus": 241, "isotropic shear modulus": 58.9, "isotropic Young's modulus": 163, "isotropic Poisson's ratio": 0.387}, "minus_measured": {"bulk modulus": 12, "isotropic shear modulus": -20.7, "isotropic Young's modulus": -51, "isotropic Poisson's ratio": 0.047}}], "meta-GGAs": [{"method": "LAK", "program": "VASP 6.6.1", "structure_from": "LAK", "calculation": "small strains", "magnetic_order_of_its_ground_state": "antiferromagnetic", "values": {"bulk modulus": 112, "isotropic shear modulus": 80.9, "isotropic Young's modulus": 196, "isotropic Poisson's ratio": 0.208}, "minus_measured": {"bulk modulus": -117, "isotropic shear modulus": 1.3, "isotropic Young's modulus": -18, "isotropic Poisson's ratio": -0.132}}, {"method": "MS2", "program": "VASP 6.6.1", "structure_from": "MS2", "calculation": "small strains", "values": {"bulk modulus": 247, "isotropic shear modulus": 41.2, "isotropic Young's modulus": 117, "isotropic Poisson's ratio": 0.421}, "minus_measured": {"bulk modulus": 18, "isotropic shear modulus": -38.4, "isotropic Young's modulus": -97, "isotropic Poisson's ratio": 0.081}}, {"method": "revTPSS", "program": "VASP 6.6.1", "structure_from": "revTPSS", "calculation": "small strains", "values": {"bulk modulus": 249, "isotropic shear modulus": 67.1, "isotropic Young's modulus": 185, "isotropic Poisson's ratio": 0.376}, "minus_measured": {"bulk modulus": 20, "isotropic shear modulus": -12.5, "isotropic Young's modulus": -29, "isotropic Poisson's ratio": 0.036}}, {"method": "r²SCAN", "program": "our DFT code", "structure_from": "r²SCAN", "calculation": "small strains", "values": {"bulk modulus": 243, "isotropic shear modulus": 63.5, "isotropic Young's modulus": 175, "isotropic Poisson's ratio": 0.38}, "minus_measured": {"bulk modulus": 14, "isotropic shear modulus": -16.1, "isotropic Young's modulus": -39, "isotropic Poisson's ratio": 0.04}, "vCPU_hours": 0.27, "longest_run": "Our DFT code, r²SCAN relaxation in a fixed cell for the elastic constants (6 atoms, 14×14×14 k-mesh, 3 steps): 36 s on 16 vCPUs (Intel Xeon)"}, {"method": "r²SCAN", "program": "VASP 6.6.1", "structure_from": "r²SCAN", "calculation": "small strains", "values": {"bulk modulus": 243, "isotropic shear modulus": 64.1, "isotropic Young's modulus": 177, "isotropic Poisson's ratio": 0.379}, "minus_measured": {"bulk modulus": 14, "isotropic shear modulus": -15.5, "isotropic Young's modulus": -37, "isotropic Poisson's ratio": 0.039}}, {"method": "r²SCAN+D3", "program": "our DFT code", "structure_from": "r²SCAN+D3", "calculation": "small strains", "values": {"bulk modulus": 250, "isotropic shear modulus": 64.5, "isotropic Young's modulus": 178, "isotropic Poisson's ratio": 0.381}, "minus_measured": {"bulk modulus": 21, "isotropic shear modulus": -15.1, "isotropic Young's modulus": -36, "isotropic Poisson's ratio": 0.041}, "vCPU_hours": 0.3, "longest_run": "Our DFT code, r²SCAN+D3 relaxation in a fixed cell for the elastic constants (6 atoms, 14×14×14 k-mesh, 3 steps): 34 s on 16 vCPUs (AMD EPYC)"}, {"method": "r²SCAN+D4", "program": "our DFT code", "structure_from": "r²SCAN+D4", "calculation": "small strains", "values": {"bulk modulus": 246, "isotropic shear modulus": 63.9, "isotropic Young's modulus": 177, "isotropic Poisson's ratio": 0.381}, "minus_measured": {"bulk modulus": 17, "isotropic shear modulus": -15.7, "isotropic Young's modulus": -37, "isotropic Poisson's ratio": 0.041}, "vCPU_hours": 0.4, "longest_run": "Our DFT code, r²SCAN+D4 relaxation in a fixed cell for the elastic constants (6 atoms, 14×14×14 k-mesh, 3 steps): 53 s on 16 vCPUs (Intel Xeon)"}, {"method": "r²SCAN+rVV10", "program": "our DFT code", "structure_from": "r²SCAN+rVV10", "calculation": "small strains", "values": {"bulk modulus": 248, "isotropic shear modulus": 65.1, "isotropic Young's modulus": 180, "isotropic Poisson's ratio": 0.379}, "minus_measured": {"bulk modulus": 19, "isotropic shear modulus": -14.5, "isotropic Young's modulus": -34, "isotropic Poisson's ratio": 0.039}, "vCPU_hours": 0.35, "longest_run": "Our DFT code, r²SCAN+rVV10 relaxation in a fixed cell for the elastic constants (6 atoms, 14×14×14 k-mesh, 3 steps): 51 s on 16 vCPUs (Intel Xeon)"}, {"method": "SCAN", "program": "VASP 6.6.1", "structure_from": "SCAN", "calculation": "small strains", "values": {"bulk modulus": 248, "isotropic shear modulus": 53.1, "isotropic Young's modulus": 149, "isotropic Poisson's ratio": 0.4}, "minus_measured": {"bulk modulus": 19, "isotropic shear modulus": -26.5, "isotropic Young's modulus": -65, "isotropic Poisson's ratio": 0.06}}]}, "without_a_value": [{"methods": ["small strains, on PBE+U in our DFT code"], "why": "Our set-up doesn't run it: It has no ground state to start from. PBE+U's Hubbard U and elements' energies were fitted to oxides, and don't hold in an alloy."}, {"methods": ["small strains in HSE06, on HSE06 in our DFT code"], "why": "It ran, and gave no value of this that we count. Its report says: There are no reliable elastic constants in HSE06. A strained cell lies 163.0 meV per atom lower than it would if its stress were linear in the strain, so the stresses give no reliable elastic constants. That can happen where a strain lets an open shell's orbitals or spins settle into another state, or where the crystal is near an instability."}, {"methods": ["small strains in HSE06, on HSE06+D3 in our DFT code"], "why": "It ran, and gave no value of this that we count. Its report says: There are no reliable elastic constants in HSE06+D3. A strained cell lies 98.7 meV per atom lower than it would if its stress were linear in the strain, so the stresses give no reliable elastic constants. That can happen where a strain lets an open shell's orbitals or spins settle into another state, or where the crystal is near an instability."}, {"methods": ["small strains in a hybrid, on HSEsol in our DFT code"], "why": "It ran, and gave no value of this that we count. Its report says: There are no reliable elastic constants in HSEsol. A strained cell lies 87.0 meV per atom lower than it would if its stress were linear in the strain, so the stresses give no reliable elastic constants. That can happen where a strain lets an open shell's orbitals or spins settle into another state, or where the crystal is near an instability."}, {"methods": ["small strains in a hybrid, on PBE0 in our DFT code"], "why": "It ran, and gave no value of this that we count. Its report says: There are no reliable elastic constants in PBE0. The stiffness against some strain depends too strongly on the k-mesh."}, {"methods": ["small strains in a hybrid, on B3LYP in our DFT code"], "why": "It ran, and gave no value of this that we count. Its report says: The crystal is mechanically unstable, and has no moduli: a strain in the proportions ε₁ = ε₂ = −0.5, ε₃ = 1 lowers its energy."}, {"methods": ["small strains in a hybrid, on r²SCANh in our DFT code"], "why": "It ran, and gave no value of this that we count. Its report says: There are no reliable elastic constants in r²SCANh. A strained cell lies 41.5 meV per atom lower than it would if its stress were linear in the strain, so the stresses give no reliable elastic constants. That can happen where a strain lets an open shell's orbitals or spins settle into another state, or where the crystal is near an instability."}, {"methods": ["small strains in a hybrid, on r²SCAN0 in our DFT code"], "why": "It gave no result. The electrons did not reach self-consistency."}, {"methods": ["small strains, on OFR2 in VASP"], "why": "Our set-up doesn't run it: It has no ground state to start from. The electrons did not reach self-consistency."}]}